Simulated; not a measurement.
{"formula": "RbSb", "space_group": "P2_12_12_1", "property": "cell", "units": {"volume": "Å³ per atom", "a": "Å", "b": "Å", "c": "Å"}, "notes": ["The measured volume is a single paper's, mostly at room temperature, and other papers' can differ from it by 1 or 2%.", "A calculated cell leaves out zero-point and thermal expansion, unless its method names them.", "The starting structure is a measured one from the Crystallography Open Database, with 16 atoms in the primitive cell.", "A method without structure_from relaxed the crystal itself. Its time sums all of its runs on this crystal, with any search of magnetic orders. A method with structure_from starts from that ground state, whose runs its time leaves out, and so does one with relaxed_again_from, which then relaxes the crystal by its own method. Runs on elements and free atoms, which many crystals share, are mostly left out too. Machines differ, so like runs' times can differ severalfold. K-points are counted before symmetry."], "measured": [{"quantity": "volume", "value": 42.17, "conditions": "at an unlisted temperature", "source": "Zeitschrift für Naturforschung B 34, 1678, 1979; COD 7221396"}, {"quantity": "a", "value": 7.197, "conditions": "at an unlisted temperature", "source": "Zeitschrift für Naturforschung B 34, 1678, 1979; COD 7221396"}, {"quantity": "b", "value": 7.315, "conditions": "at an unlisted temperature", "source": "Zeitschrift für Naturforschung B 34, 1678, 1979; COD 7221396"}, {"quantity": "c", "value": 12.815, "conditions": "at an unlisted temperature", "source": "Zeitschrift für Naturforschung B 34, 1678, 1979; COD 7221396"}], "calculated": {"the local density approximation": [{"method": "LDA", "program": "our DFT code", "values": {"volume": 39.17, "a": 7.056, "b": 7.132, "c": 12.455}, "minus_measured": {"volume": -3.0, "a": -0.141, "b": -0.183, "c": -0.36}, "volume_above_measured_percent": -7.1, "vCPU_hours": 0.33, "longest_run": "Our DFT code, LDA single point (16 atoms, 18 k-points, spin-polarised): 62 s on 4 vCPUs (Intel Xeon)"}], "GGAs": [{"method": "AM05", "program": "VASP 6.6.1", "values": {"volume": 43.59, "a": 7.271, "b": 7.432, "c": 12.907}, "minus_measured": {"volume": 1.42, "a": 0.074, "b": 0.117, "c": 0.092}, "volume_above_measured_percent": 3.4}, {"method": "BLYP", "program": "our DFT code", "values": {"volume": 48.58, "a": 7.52, "b": 7.763, "c": 13.314}, "minus_measured": {"volume": 6.41, "a": 0.323, "b": 0.448, "c": 0.499}, "volume_above_measured_percent": 15.2, "vCPU_hours": 0.83, "longest_run": "Our DFT code, BLYP single point with band energies (16 atoms, 36 k-points, bands at 66 k-points): 81 s on 16 vCPUs (AMD EPYC)"}, {"method": "PBE", "program": "VASP 6.6.1", "values": {"volume": 44.96, "a": 7.357, "b": 7.502, "c": 13.032}, "minus_measured": {"volume": 2.79, "a": 0.16, "b": 0.187, "c": 0.217}, "volume_above_measured_percent": 6.6}, {"method": "PBE", "program": "our DFT code", "values": {"volume": 44.93, "a": 7.358, "b": 7.5, "c": 13.027}, "minus_measured": {"volume": 2.76, "a": 0.161, "b": 0.185, "c": 0.212}, "volume_above_measured_percent": 6.6, "vCPU_hours": 0.26, "longest_run": "Our DFT code, PBE single point (16 atoms, 18 k-points, spin-polarised): 39 s on 4 vCPUs (Intel Xeon)"}, {"method": "PBEsol", "program": "our DFT code", "values": {"volume": 41.81, "a": 7.198, "b": 7.296, "c": 12.737}, "minus_measured": {"volume": -0.36, "a": 0.001, "b": -0.019, "c": -0.078}, "volume_above_measured_percent": -0.8, "vCPU_hours": 0.53, "longest_run": "Our DFT code, PBEsol single point with band energies (16 atoms, 36 k-points, bands at 72 k-points): 73 s on 16 vCPUs (Intel Xeon)"}, {"method": "PBEsol", "program": "VASP 6.6.1", "values": {"volume": 41.83, "a": 7.199, "b": 7.298, "c": 12.74}, "minus_measured": {"volume": -0.34, "a": 0.002, "b": -0.017, "c": -0.075}, "volume_above_measured_percent": -0.8}, {"method": "revPBE", "program": "our DFT code", "values": {"volume": 47.82, "a": 7.49, "b": 7.682, "c": 13.298}, "minus_measured": {"volume": 5.65, "a": 0.293, "b": 0.367, "c": 0.483}, "volume_above_measured_percent": 13.4, "vCPU_hours": 0.6, "longest_run": "Our DFT code, revPBE relaxation (16 atoms, 36 k-points, 7 steps): 71 s on 16 vCPUs (Intel Xeon)"}, {"method": "RPBE", "program": "our DFT code", "values": {"volume": 48.53, "a": 7.522, "b": 7.724, "c": 13.362}, "minus_measured": {"volume": 6.36, "a": 0.325, "b": 0.409, "c": 0.547}, "volume_above_measured_percent": 15.1, "vCPU_hours": 0.4, "longest_run": "Our DFT code, RPBE single point (16 atoms, 18 k-points, spin-polarised): 73 s on 4 vCPUs (Intel Xeon)"}], "GGAs with dispersion forces": [{"method": "BEEF-vdW", "program": "VASP 6.6.1", "values": {"volume": 46.1, "a": 7.419, "b": 7.552, "c": 13.164}, "minus_measured": {"volume": 3.93, "a": 0.222, "b": 0.237, "c": 0.349}, "volume_above_measured_percent": 9.3}, {"method": "optB86b-vdW", "program": "VASP 6.6.1", "values": {"volume": 41.85, "a": 7.215, "b": 7.256, "c": 12.788}, "minus_measured": {"volume": -0.32, "a": 0.018, "b": -0.059, "c": -0.027}, "volume_above_measured_percent": -0.8}, {"method": "optB88-vdW", "program": "VASP 6.6.1", "values": {"volume": 42.28, "a": 7.242, "b": 7.292, "c": 12.811}, "minus_measured": {"volume": 0.11, "a": 0.045, "b": -0.023, "c": -0.004}, "volume_above_measured_percent": 0.3}, {"method": "PBE+D3", "program": "our DFT code", "values": {"volume": 41.64, "a": 7.206, "b": 7.251, "c": 12.75}, "minus_measured": {"volume": -0.53, "a": 0.009, "b": -0.064, "c": -0.065}, "volume_above_measured_percent": -1.3, "vCPU_hours": 0.51, "longest_run": "Our DFT code, PBE+D3 single point (16 atoms, 18 k-points, spin-polarised): 66 s on 4 vCPUs (Intel Xeon)"}, {"method": "rev-vdW-DF2", "program": "VASP 6.6.1", "values": {"volume": 42.24, "a": 7.228, "b": 7.302, "c": 12.806}, "minus_measured": {"volume": 0.07, "a": 0.031, "b": -0.013, "c": -0.009}, "volume_above_measured_percent": 0.2}, {"method": "revPBE+D3", "program": "our DFT code", "values": {"volume": 41.65, "a": 7.203, "b": 7.232, "c": 12.792}, "minus_measured": {"volume": -0.52, "a": 0.006, "b": -0.083, "c": -0.023}, "volume_above_measured_percent": -1.2, "vCPU_hours": 0.33, "longest_run": "Our DFT code, revPBE+D3 single point (16 atoms, 18 k-points, spin-polarised): 41 s on 4 vCPUs (Intel Xeon)"}, {"method": "rVV10", "program": "VASP 6.6.1", "values": {"volume": 43.03, "a": 7.297, "b": 7.34, "c": 12.852}, "minus_measured": {"volume": 0.86, "a": 0.1, "b": 0.025, "c": 0.037}, "volume_above_measured_percent": 2.0}, {"method": "vdW-DF-cx", "program": "VASP 6.6.1", "values": {"volume": 41.73, "a": 7.207, "b": 7.243, "c": 12.792}, "minus_measured": {"volume": -0.44, "a": 0.01, "b": -0.072, "c": -0.023}, "volume_above_measured_percent": -1.0}, {"method": "vdW-DF2", "program": "VASP 6.6.1", "values": {"volume": 46.42, "a": 7.446, "b": 7.582, "c": 13.156}, "minus_measured": {"volume": 4.25, "a": 0.249, "b": 0.267, "c": 0.341}, "volume_above_measured_percent": 10.1}, {"method": "vdW-DF3-opt2", "program": "VASP 6.6.1", "values": {"volume": 41.7, "a": 7.201, "b": 7.264, "c": 12.757}, "minus_measured": {"volume": -0.47, "a": 0.004, "b": -0.051, "c": -0.058}, "volume_above_measured_percent": -1.1}], "meta-GGAs": [{"method": "LAK", "program": "VASP 6.6.1", "values": {"volume": 44.91, "a": 7.312, "b": 7.559, "c": 12.999}, "minus_measured": {"volume": 2.74, "a": 0.115, "b": 0.244, "c": 0.184}, "volume_above_measured_percent": 6.5}, {"method": "MS2", "program": "VASP 6.6.1", "values": {"volume": 43.03, "a": 7.225, "b": 7.406, "c": 12.867}, "minus_measured": {"volume": 0.86, "a": 0.028, "b": 0.091, "c": 0.052}, "volume_above_measured_percent": 2.1}, {"method": "r²SCAN", "program": "our DFT code", "values": {"volume": 43.42, "a": 7.259, "b": 7.41, "c": 12.917}, "minus_measured": {"volume": 1.25, "a": 0.062, "b": 0.095, "c": 0.102}, "volume_above_measured_percent": 3.0, "vCPU_hours": 0.43, "longest_run": "Our DFT code, r²SCAN single point with band energies (16 atoms, 36 k-points, bands at 4 k-points): 65 s on 4 vCPUs (Intel Xeon)"}, {"method": "r²SCAN", "program": "VASP 6.6.1", "values": {"volume": 43.47, "a": 7.263, "b": 7.412, "c": 12.919}, "minus_measured": {"volume": 1.3, "a": 0.066, "b": 0.097, "c": 0.104}, "volume_above_measured_percent": 3.1}, {"method": "r²SCAN", "program": "ABINIT 10.8.3", "values": {"volume": 43.74, "a": 7.272, "b": 7.431, "c": 12.951}, "minus_measured": {"volume": 1.57, "a": 0.075, "b": 0.116, "c": 0.136}, "volume_above_measured_percent": 3.7}, {"method": "r²SCAN+D3", "program": "our DFT code", "values": {"volume": 41.87, "a": 7.189, "b": 7.294, "c": 12.775}, "minus_measured": {"volume": -0.3, "a": -0.008, "b": -0.021, "c": -0.04}, "volume_above_measured_percent": -0.7, "vCPU_hours": 0.35, "longest_run": "Our DFT code, r²SCAN+D3 single point (16 atoms, 18 k-points, spin-polarised): 84 s on 4 vCPUs (Intel Xeon)"}, {"method": "r²SCAN+D4", "program": "our DFT code", "values": {"volume": 42.64, "a": 7.225, "b": 7.351, "c": 12.845}, "minus_measured": {"volume": 0.47, "a": 0.028, "b": 0.036, "c": 0.03}, "volume_above_measured_percent": 1.1, "vCPU_hours": 0.35, "longest_run": "Our DFT code, r²SCAN+D4 single point (16 atoms, 18 k-points, spin-polarised): 81 s on 4 vCPUs (Intel Xeon)"}, {"method": "r²SCAN+rVV10", "program": "our DFT code", "values": {"volume": 41.85, "a": 7.188, "b": 7.288, "c": 12.781}, "minus_measured": {"volume": -0.32, "a": -0.009, "b": -0.027, "c": -0.034}, "volume_above_measured_percent": -0.8, "vCPU_hours": 0.39, "longest_run": "Our DFT code, r²SCAN+rVV10 single point with band energies (16 atoms, 36 k-points, bands at 4 k-points): 61 s on 4 vCPUs (Intel Xeon)"}], "hybrid functionals": [{"method": "B3LYP", "program": "our DFT code", "values": {"volume": 46.6, "a": 7.374, "b": 7.679, "c": 13.166}, "minus_measured": {"volume": 4.43, "a": 0.177, "b": 0.364, "c": 0.351}, "volume_above_measured_percent": 10.5, "vCPU_hours": 1.4, "longest_run": "Our DFT code, B3LYP relaxation (16 atoms, 18 k-points, 6 steps): 79 s on 32 vCPUs (AMD EPYC)"}, {"method": "HSE06", "program": "our DFT code", "values": {"volume": 43.83, "a": 7.249, "b": 7.477, "c": 12.939}, "minus_measured": {"volume": 1.66, "a": 0.052, "b": 0.162, "c": 0.124}, "volume_above_measured_percent": 4.0, "vCPU_hours": 1.1, "longest_run": "Our DFT code, r²SCAN single point (16 atoms, 64 k-points): 93 s on 4 vCPUs (Intel Xeon)"}, {"method": "HSE06", "program": "VASP 6.6.1", "values": {"volume": 43.87, "a": 7.257, "b": 7.496, "c": 12.903}, "minus_measured": {"volume": 1.7, "a": 0.06, "b": 0.181, "c": 0.088}, "volume_above_measured_percent": 4.0}, {"method": "HSE06+D3", "program": "our DFT code", "values": {"volume": 39.16, "a": 7.027, "b": 7.121, "c": 12.523}, "minus_measured": {"volume": -3.01, "a": -0.17, "b": -0.194, "c": -0.292}, "volume_above_measured_percent": -7.1, "vCPU_hours": 1.3, "longest_run": "Our DFT code, HSE06+D3 relaxation (16 atoms, 18 k-points, 6 steps): 76 s on 32 vCPUs (Intel Xeon)"}, {"method": "HSEsol", "program": "our DFT code", "values": {"volume": 41.71, "a": 7.145, "b": 7.329, "c": 12.742}, "minus_measured": {"volume": -0.46, "a": -0.052, "b": 0.014, "c": -0.073}, "volume_above_measured_percent": -1.1, "vCPU_hours": 5.1, "longest_run": "Our DFT code, HSEsol relaxation (16 atoms, 18 k-points, 7 steps): 7.5 min on 32 vCPUs (AMD EPYC)"}, {"method": "PBE0", "program": "our DFT code", "values": {"volume": 43.68, "a": 7.233, "b": 7.472, "c": 12.933}, "minus_measured": {"volume": 1.51, "a": 0.036, "b": 0.157, "c": 0.118}, "volume_above_measured_percent": 3.6, "vCPU_hours": 1.1, "longest_run": "Our DFT code, PBE0 relaxation (16 atoms, 18 k-points, 5 steps): 57 s on 32 vCPUs (AMD EPYC)"}, {"method": "r²SCAN0", "program": "our DFT code", "values": {"volume": 42.83, "a": 7.187, "b": 7.409, "c": 12.872}, "minus_measured": {"volume": 0.66, "a": -0.01, "b": 0.094, "c": 0.057}, "volume_above_measured_percent": 1.6, "vCPU_hours": 1.4, "longest_run": "Our DFT code, r²SCAN0 relaxation (16 atoms, 18 k-points, 5 steps): 90 s on 32 vCPUs (Intel Xeon)"}, {"method": "r²SCANh", "program": "our DFT code", "values": {"volume": 43.19, "a": 7.229, "b": 7.411, "c": 12.898}, "minus_measured": {"volume": 1.02, "a": 0.032, "b": 0.096, "c": 0.083}, "volume_above_measured_percent": 2.4, "vCPU_hours": 0.98, "longest_run": "Our DFT code, r²SCAN single point (16 atoms, 64 k-points): 55 s on 4 vCPUs (Intel Xeon)"}]}, "without_a_value": [{"methods": ["SCAN in VASP"], "why": "Our set-up doesn't run it."}, {"methods": ["revTPSS in VASP"], "why": "It gave no result. The electrons did not reach self-consistency."}, {"methods": ["r²SCAN-L in VASP"], "why": "Our set-up doesn't run it."}, {"methods": ["OFR2 in VASP"], "why": "Our set-up doesn't run it."}]}